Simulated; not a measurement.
{"formula": "Ni2B", "space_group": "I4/mcm", "property": "cell", "units": {"volume": "Å³ per atom", "a": "Å", "c": "Å"}, "notes": ["The measured volume is a single paper's, mostly at room temperature, and other papers' can differ from it by 1 or 2%.", "A calculated cell leaves out zero-point and thermal expansion, unless its method names them.", "The starting structure is a measured one from the Crystallography Open Database, with 6 atoms in the primitive cell.", "A method without structure_from relaxed the crystal itself. Its time sums all of its runs on this crystal, with any search of magnetic orders. A method with structure_from starts from that ground state, whose runs its time leaves out, and so does one with relaxed_again_from, which then relaxes the crystal by its own method. Runs on elements and free atoms, which many crystals share, are mostly left out too. Machines differ, so like runs' times can differ severalfold. K-points are counted before symmetry."], "measured": [{"quantity": "volume", "value": 8.82, "conditions": "at an unlisted temperature", "source": "Havinga et al., Journal of the Less Common Metals, 1972; COD 1511265"}, {"quantity": "a", "value": 4.991, "conditions": "at an unlisted temperature", "source": "Havinga et al., Journal of the Less Common Metals, 1972; COD 1511265"}, {"quantity": "c", "value": 4.247, "conditions": "at an unlisted temperature", "source": "Havinga et al., Journal of the Less Common Metals, 1972; COD 1511265"}], "calculated": {"learned potentials": [{"method": "MACE-MPA-0 (a learned potential that was trained on PBE), at its own relaxed structure and not DFT's", "program": "UPET 0.3.1; MACE 0.3.16; ASE 3.30", "calculation": "a look by learned potentials", "values": {"volume": 8.82}, "minus_measured": {"volume": 0.0}, "vCPU_hours": 0.36, "longest_run": "The learned potentials MACE-MPA-0, PET-MAD, PET-OMat and PET-OMATPES, relaxation in each (14 atoms): 44 s on 4 vCPUs (AMD EPYC)", "time_is_shared_with": ["PET-OMATPES", "PET-OMat"]}, {"method": "PET-OMat (a learned potential that was trained on PBE), at its own relaxed structure and not DFT's", "program": "UPET 0.3.1; MACE 0.3.16; ASE 3.30", "calculation": "a look by learned potentials", "values": {"volume": 8.74}, "minus_measured": {"volume": -0.08}, "vCPU_hours": 0.36, "longest_run": "The learned potentials MACE-MPA-0, PET-MAD, PET-OMat and PET-OMATPES, relaxation in each (14 atoms): 44 s on 4 vCPUs (AMD EPYC)", "time_is_shared_with": ["PET-OMATPES", "MACE-MPA-0"]}, {"method": "PET-OMATPES (a learned potential that was trained on r²SCAN), at its own relaxed structure and not DFT's", "program": "UPET 0.3.1; MACE 0.3.16; ASE 3.30", "calculation": "a look by learned potentials", "values": {"volume": 8.53}, "minus_measured": {"volume": -0.29}, "vCPU_hours": 0.36, "longest_run": "The learned potentials MACE-MPA-0, PET-MAD, PET-OMat and PET-OMATPES, relaxation in each (14 atoms): 44 s on 4 vCPUs (AMD EPYC)", "time_is_shared_with": ["PET-OMat", "MACE-MPA-0"]}], "the local density approximation": [{"method": "LDA", "program": "our DFT code", "values": {"volume": 8.25, "a": 4.871, "c": 4.174}, "minus_measured": {"volume": -0.57, "a": -0.12, "c": -0.073}, "volume_above_measured_percent": -6.4, "vCPU_hours": 0.066, "longest_run": "Our DFT code, LDA single point with band energies (6 atoms, 864 k-points, bands at 349 k-points): 18 s on 4 vCPUs (AMD EPYC)"}], "GGAs": [{"method": "AM05", "program": "VASP 6.6.1", "values": {"volume": 8.46, "a": 4.917, "c": 4.2}, "minus_measured": {"volume": -0.36, "a": -0.074, "c": -0.047}, "volume_above_measured_percent": -4.0}, {"method": "BLYP", "program": "our DFT code", "values": {"volume": 9.21, "a": 5.021, "c": 4.382}, "minus_measured": {"volume": 0.39, "a": 0.03, "c": 0.135}, "volume_above_measured_percent": 4.4, "vCPU_hours": 0.06, "longest_run": "Our DFT code, BLYP single point with band energies (6 atoms, 768 k-points, bands at 349 k-points): 15 s on 4 vCPUs (AMD EPYC)"}, {"method": "PBE", "program": "VASP 6.6.1", "values": {"volume": 8.81, "a": 4.976, "c": 4.269}, "minus_measured": {"volume": -0.01, "a": -0.015, "c": 0.022}, "volume_above_measured_percent": -0.1}, {"method": "PBE", "program": "our DFT code", "values": {"volume": 8.8, "a": 4.973, "c": 4.267}, "minus_measured": {"volume": -0.02, "a": -0.018, "c": 0.02}, "volume_above_measured_percent": -0.2, "vCPU_hours": 0.12, "longest_run": "Our DFT code, PBE single point with band energies (6 atoms, 768 k-points, bands at 349 k-points): 15 s on 4 vCPUs (AMD EPYC)"}, {"method": "PBEsol", "program": "our DFT code", "values": {"volume": 8.49, "a": 4.918, "c": 4.211}, "minus_measured": {"volume": -0.33, "a": -0.073, "c": -0.036}, "volume_above_measured_percent": -3.7, "vCPU_hours": 0.13, "longest_run": "Our DFT code, PBEsol single point (6 atoms, 9×9×9 k-mesh, spin-polarised, light settings): 15 s on 4 vCPUs (AMD EPYC)"}, {"method": "PBEsol", "program": "VASP 6.6.1", "values": {"volume": 8.5, "a": 4.922, "c": 4.213}, "minus_measured": {"volume": -0.32, "a": -0.069, "c": -0.034}, "volume_above_measured_percent": -3.5}, {"method": "revPBE", "program": "our DFT code", "values": {"volume": 8.94, "a": 5, "c": 4.292}, "minus_measured": {"volume": 0.12, "a": 0.009, "c": 0.045}, "volume_above_measured_percent": 1.4, "vCPU_hours": 0.12, "longest_run": "Our DFT code, revPBE single point with band energies (6 atoms, 768 k-points, bands at 349 k-points): 14 s on 4 vCPUs (AMD EPYC)"}, {"method": "RPBE", "program": "our DFT code", "values": {"volume": 8.99, "a": 5.01, "c": 4.3}, "minus_measured": {"volume": 0.17, "a": 0.019, "c": 0.053}, "volume_above_measured_percent": 2.0, "vCPU_hours": 0.14, "longest_run": "Our DFT code, RPBE single point (6 atoms, 576 k-points, spin-polarised, light settings): 15 s on 4 vCPUs (AMD EPYC)"}], "GGAs with dispersion forces": [{"method": "BEEF-vdW", "program": "VASP 6.6.1", "values": {"volume": 8.92, "a": 4.996, "c": 4.289}, "minus_measured": {"volume": 0.1, "a": 0.005, "c": 0.042}, "volume_above_measured_percent": 1.2}, {"method": "optB86b-vdW", "program": "VASP 6.6.1", "values": {"volume": 8.68, "a": 4.951, "c": 4.249}, "minus_measured": {"volume": -0.14, "a": -0.04, "c": 0.002}, "volume_above_measured_percent": -1.6}, {"method": "optB88-vdW", "program": "VASP 6.6.1", "values": {"volume": 8.83, "a": 4.967, "c": 4.295}, "minus_measured": {"volume": 0.01, "a": -0.024, "c": 0.048}, "volume_above_measured_percent": 0.2}, {"method": "PBE+D3", "program": "our DFT code", "values": {"volume": 8.53, "a": 4.929, "c": 4.213}, "minus_measured": {"volume": -0.29, "a": -0.062, "c": -0.034}, "volume_above_measured_percent": -3.2, "vCPU_hours": 0.13, "longest_run": "Our DFT code, PBE+D3 single point with band energies (6 atoms, 864 k-points, bands at 349 k-points): 16 s on 4 vCPUs (AMD EPYC)"}, {"method": "rev-vdW-DF2", "program": "VASP 6.6.1", "values": {"volume": 8.69, "a": 4.952, "c": 4.253}, "minus_measured": {"volume": -0.13, "a": -0.039, "c": 0.006}, "volume_above_measured_percent": -1.4}, {"method": "revPBE+D3", "program": "our DFT code", "values": {"volume": 8.41, "a": 4.912, "c": 4.184}, "minus_measured": {"volume": -0.41, "a": -0.079, "c": -0.063}, "volume_above_measured_percent": -4.6, "vCPU_hours": 0.15, "longest_run": "Our DFT code, revPBE+D3 single point (12 atoms, 360 k-points, spin-polarised, light settings): 16 s on 4 vCPUs (AMD EPYC)"}, {"method": "rVV10", "program": "VASP 6.6.1", "values": {"volume": 8.91, "a": 4.995, "c": 4.285}, "minus_measured": {"volume": 0.09, "a": 0.004, "c": 0.038}, "volume_above_measured_percent": 1.1}, {"method": "vdW-DF-cx", "program": "VASP 6.6.1", "values": {"volume": 8.59, "a": 4.937, "c": 4.229}, "minus_measured": {"volume": -0.23, "a": -0.054, "c": -0.018}, "volume_above_measured_percent": -2.6}, {"method": "vdW-DF2", "program": "VASP 6.6.1", "values": {"volume": 9.39, "a": 5.057, "c": 4.404}, "minus_measured": {"volume": 0.57, "a": 0.066, "c": 0.157}, "volume_above_measured_percent": 6.5}, {"method": "vdW-DF3-opt2", "program": "VASP 6.6.1", "values": {"volume": 8.67, "a": 4.947, "c": 4.248}, "minus_measured": {"volume": -0.15, "a": -0.044, "c": 0.001}, "volume_above_measured_percent": -1.7}], "meta-GGAs": [{"method": "LAK", "program": "VASP 6.6.1", "values": {"volume": 8.87, "a": 4.989, "c": 4.274}, "minus_measured": {"volume": 0.05, "a": -0.002, "c": 0.027}, "volume_above_measured_percent": 0.6}, {"method": "MS2", "program": "VASP 6.6.1", "values": {"volume": 8.5, "a": 4.914, "c": 4.223}, "minus_measured": {"volume": -0.32, "a": -0.077, "c": -0.024}, "volume_above_measured_percent": -3.6}, {"method": "revTPSS", "program": "VASP 6.6.1", "values": {"volume": 8.46, "a": 4.918, "c": 4.198}, "minus_measured": {"volume": -0.36, "a": -0.073, "c": -0.049}, "volume_above_measured_percent": -4.0}, {"method": "r²SCAN", "program": "our DFT code", "values": {"volume": 8.53, "a": 4.927, "c": 4.215}, "minus_measured": {"volume": -0.29, "a": -0.064, "c": -0.032}, "volume_above_measured_percent": -3.3, "vCPU_hours": 0.16, "longest_run": "Our DFT code, r²SCAN single point with band energies (6 atoms, 864 k-points, bands at 349 k-points): 18 s on 4 vCPUs (AMD EPYC)"}, {"method": "r²SCAN", "program": "VASP 6.6.1", "values": {"volume": 8.53, "a": 4.924, "c": 4.221}, "minus_measured": {"volume": -0.29, "a": -0.067, "c": -0.026}, "volume_above_measured_percent": -3.3}, {"method": "r²SCAN", "program": "ABINIT 10.8.3", "values": {"volume": 8.56, "a": 4.932, "c": 4.221}, "minus_measured": {"volume": -0.26, "a": -0.059, "c": -0.026}, "volume_above_measured_percent": -2.9}, {"method": "r²SCAN+D3", "program": "our DFT code", "values": {"volume": 8.41, "a": 4.907, "c": 4.191}, "minus_measured": {"volume": -0.41, "a": -0.084, "c": -0.056}, "volume_above_measured_percent": -4.6, "vCPU_hours": 0.18, "longest_run": "Our DFT code, r²SCAN+D3 single point (12 atoms, 360 k-points, spin-polarised, light settings): 22 s on 4 vCPUs (AMD EPYC)"}, {"method": "r²SCAN+D4", "program": "our DFT code", "values": {"volume": 8.44, "a": 4.912, "c": 4.199}, "minus_measured": {"volume": -0.38, "a": -0.079, "c": -0.048}, "volume_above_measured_percent": -4.2, "vCPU_hours": 0.18, "longest_run": "Our DFT code, r²SCAN+D4 single point (12 atoms, 360 k-points, spin-polarised, light settings): 23 s on 4 vCPUs (AMD EPYC)"}, {"method": "r²SCAN+rVV10", "program": "our DFT code", "values": {"volume": 8.47, "a": 4.917, "c": 4.201}, "minus_measured": {"volume": -0.35, "a": -0.074, "c": -0.046}, "volume_above_measured_percent": -4.0, "vCPU_hours": 0.2, "longest_run": "Our DFT code, r²SCAN+rVV10 single point (6 atoms, 9×9×9 k-mesh, spin-polarised, light settings): 20 s on 4 vCPUs (AMD EPYC)"}, {"method": "r²SCAN-L", "program": "VASP 6.6.1", "values": {"volume": 8.71, "a": 4.959, "c": 4.25}, "minus_measured": {"volume": -0.11, "a": -0.032, "c": 0.003}, "volume_above_measured_percent": -1.2}], "hybrid functionals": [{"method": "B3LYP", "program": "our DFT code", "values": {"volume": 8.84, "a": 4.946, "c": 4.338}, "minus_measured": {"volume": 0.02, "a": -0.045, "c": 0.091}, "volume_above_measured_percent": 0.3, "vCPU_hours": 1.2, "longest_run": "Our DFT code, B3LYP relaxation (6 atoms, 6×6×6 k-mesh, 8 steps): 83 s on 16 vCPUs (AMD EPYC)"}, {"method": "HSE06", "program": "our DFT code", "values": {"volume": 8.5, "a": 4.898, "c": 4.251}, "minus_measured": {"volume": -0.32, "a": -0.093, "c": 0.004}, "volume_above_measured_percent": -3.6, "vCPU_hours": 1.3, "longest_run": "Our DFT code, HSE06 single point (6 atoms, 6×6×6 k-mesh, spin-polarised): 1.7 min on 16 vCPUs (Intel Xeon)"}, {"method": "HSE06+D3", "program": "our DFT code", "values": {"volume": 8.21, "a": 4.847, "c": 4.192}, "minus_measured": {"volume": -0.61, "a": -0.144, "c": -0.055}, "volume_above_measured_percent": -6.9, "vCPU_hours": 0.82, "longest_run": "Our DFT code, HSE06+D3 relaxation (6 atoms, 6×6×6 k-mesh, 6 steps): 53 s on 16 vCPUs (AMD EPYC)"}, {"method": "HSEsol", "program": "our DFT code", "values": {"volume": 8.3, "a": 4.86, "c": 4.214}, "minus_measured": {"volume": -0.52, "a": -0.131, "c": -0.033}, "volume_above_measured_percent": -5.9, "vCPU_hours": 0.91, "longest_run": "Our DFT code, HSEsol relaxation (6 atoms, 6×6×6 k-mesh, 6 steps): 77 s on 16 vCPUs (AMD EPYC)"}, {"method": "PBE0", "program": "our DFT code", "values": {"volume": 8.49, "a": 4.893, "c": 4.253}, "minus_measured": {"volume": -0.33, "a": -0.098, "c": 0.006}, "volume_above_measured_percent": -3.7, "vCPU_hours": 1.4, "longest_run": "Our DFT code, PBE0 relaxation (6 atoms, 6×6×6 k-mesh, 6 steps): 87 s on 16 vCPUs (Intel Xeon)"}, {"method": "r²SCAN0", "program": "our DFT code", "values": {"volume": 8.32, "a": 4.864, "c": 4.221}, "minus_measured": {"volume": -0.5, "a": -0.127, "c": -0.026}, "volume_above_measured_percent": -5.6, "vCPU_hours": 1.4, "longest_run": "Our DFT code, r²SCAN0 relaxation (6 atoms, 6×6×6 k-mesh, 8 steps): 2.4 min on 16 vCPUs (AMD EPYC)"}, {"method": "r²SCANh", "program": "our DFT code", "values": {"volume": 8.44, "a": 4.896, "c": 4.227}, "minus_measured": {"volume": -0.38, "a": -0.095, "c": -0.02}, "volume_above_measured_percent": -4.2, "vCPU_hours": 1.4, "longest_run": "Our DFT code, r²SCANh relaxation (6 atoms, 6×6×6 k-mesh, 6 steps): 1.9 min on 16 vCPUs (Intel Xeon)"}]}, "without_a_value": [{"methods": ["PBE+U in our DFT code"], "why": "Our set-up doesn't run it: PBE+U's Hubbard U and elements' energies were fitted to oxides, and don't hold in an alloy."}, {"methods": ["SCAN in VASP"], "why": "Our set-up doesn't run it."}, {"methods": ["OFR2 in VASP"], "why": "Our set-up doesn't run it."}]}